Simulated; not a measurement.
{"formula": "FePt3", "space_group": "Pm-3m", "property": "magnetic order and moments", "units": {"spin moment of Fe": "μB"}, "notes": ["A real order can be non-collinear, or repeat over a longer distance than any of the few arrangements that are calculated.", "An ordered moment that is measured by neutrons includes the orbital part, and in an antiferromagnet is lowered by zero-point fluctuations of the spins, while a calculated one is the spin within a sphere.", "An atom's calculated moment is the spin within a sphere whose radius is about 0.4 of its shortest bond. That isn't what is measured: in an ionic crystal it leaves out part of the ion's spin, a tenth in one test. So no difference from a measured moment is worked out.", "A calculated order is given here only by its sort, so an antiferromagnetic one may have another pattern than the measured one.", "The measured volume is a single paper's, mostly at room temperature, and other papers' can differ from it by 1 or 2%.", "A ground state's magnetic order is among collinear orders.", "A ground state's spin moment of Fe is of the spin within an atomic sphere.", "A hybrid's magnetic order is among a few collinear orders from r²SCAN's search.", "The starting structure is a measured one from the Crystallography Open Database, with 4 atoms in the primitive cell.", "Each ground state has the lowest of a few collinear magnetic orders, which needn't be the real crystal's.", "A method without structure_from relaxed the crystal itself. Its time sums all of its runs on this crystal, with any search of magnetic orders. A method with structure_from starts from that ground state, whose runs its time leaves out, and so does one with relaxed_again_from, which then relaxes the crystal by its own method. Runs on elements and free atoms, which many crystals share, are mostly left out too. Machines differ, so like runs' times can differ severalfold. K-points are counted before symmetry."], "caution": "Some of these results are doubtful; see the notes after them.", "measured": [{"quantity": "magnetic order", "value": "antiferromagnetic", "conditions": "k = (1/2, 1/2, 0), on a chemically ordered bulk sample, at low temperature", "source": "quoted by Maat et al., Physical Review B, 2001"}, {"quantity": "ordered moment of Fe", "value": 3.3, "conditions": "in the phase with alternating ferromagnetic (110) sheets, on a bulk sample", "source": "quoted by Maat et al., Physical Review B, 2001"}], "calculated": {"the local density approximation": [{"method": "LDA", "program": "our DFT code", "values": {"magnetic order": "antiferromagnetic", "spin moment of Fe": 3.1}, "volume_above_measured_percent": -3.2, "vCPU_hours": 0.22, "longest_run": "Our DFT code, LDA single point with band energies (8 atoms, 784 k-points, bands at 198 k-points, spin-polarised): 21 s on 16 vCPUs (Intel Xeon)"}], "GGAs": [{"method": "BLYP", "program": "our DFT code", "values": {"magnetic order": "antiferromagnetic", "spin moment of Fe": 3.31}, "volume_above_measured_percent": 9.3, "vCPU_hours": 0.28, "longest_run": "Our DFT code, BLYP single point with band energies (8 atoms, 686 k-points, bands at 183 k-points, spin-polarised): 36 s on 16 vCPUs (AMD EPYC)"}, {"method": "PBE", "program": "our DFT code", "values": {"magnetic order": "antiferromagnetic", "spin moment of Fe": 3.31}, "volume_above_measured_percent": 3.2, "vCPU_hours": 0.18, "longest_run": "Our DFT code, PBE single point (8 atoms, 432 k-points, spin-polarised, light settings): 17 s on 4 vCPUs (Intel Xeon)"}, {"method": "PBEsol", "program": "our DFT code", "values": {"magnetic order": "antiferromagnetic", "spin moment of Fe": 3.24}, "volume_above_measured_percent": -0.9, "vCPU_hours": 0.19, "longest_run": "Our DFT code, PBEsol single point (8 atoms, 432 k-points, spin-polarised, light settings): 17 s on 4 vCPUs (Intel Xeon)"}, {"method": "revPBE", "program": "our DFT code", "values": {"magnetic order": "antiferromagnetic", "spin moment of Fe": 3.36}, "volume_above_measured_percent": 4.7, "vCPU_hours": 0.21, "longest_run": "Our DFT code, revPBE single point with band energies (8 atoms, 784 k-points, bands at 194 k-points, spin-polarised): 18 s on 16 vCPUs (AMD EPYC)"}, {"method": "RPBE", "program": "our DFT code", "values": {"magnetic order": "antiferromagnetic", "spin moment of Fe": 3.38}, "volume_above_measured_percent": 5.3, "vCPU_hours": 0.29, "longest_run": "Our DFT code, RPBE single point with band energies (8 atoms, 784 k-points, bands at 194 k-points, spin-polarised): 40 s on 16 vCPUs (Intel Xeon)"}], "GGAs with dispersion forces": [{"method": "BEEF-vdW", "program": "VASP 6.6.1", "caution": "Some of these results are doubtful; see the notes after them.", "values": {"magnetic order": "antiferromagnetic", "spin moment of Fe": 3.4}, "volume_above_measured_percent": 5.5, "notes_on_the_results": {"notes": ["The order that is lowest in the list has no final run to set against this one, so the pattern of the opposed spins is in doubt."]}}, {"method": "PBE+D3", "program": "our DFT code", "values": {"magnetic order": "antiferromagnetic", "spin moment of Fe": 3.26}, "volume_above_measured_percent": 0.1, "vCPU_hours": 0.18, "longest_run": "Our DFT code, PBE+D3 relaxation (4 atoms, 3,456 k-points, spin-polarised, 4 steps): 14 s on 4 vCPUs (AMD EPYC)"}, {"method": "revPBE+D3", "program": "our DFT code", "values": {"magnetic order": "antiferromagnetic", "spin moment of Fe": 3.27}, "volume_above_measured_percent": -1.3, "vCPU_hours": 0.17, "longest_run": "Our DFT code, revPBE+D3 single point (8 atoms, 784 k-points, spin-polarised): 14 s on 4 vCPUs (AMD EPYC)"}, {"method": "vdW-DF-cx", "program": "VASP 6.6.1", "values": {"magnetic order": "antiferromagnetic", "spin moment of Fe": 3.3}, "volume_above_measured_percent": 0.0}], "meta-GGAs": [{"method": "LAK", "program": "VASP 6.6.1", "values": {"magnetic order": "ferromagnetic", "spin moment of Fe": 3.66}, "volume_above_measured_percent": 6.8}, {"method": "MS2", "program": "VASP 6.6.1", "notes": ["In our tests on magnetic metals, MS2's runs in VASP on one structure settled in states up to 0.17 eV per atom apart."], "caution": "Some of these results are doubtful; see the notes after them.", "values": {"magnetic order": "antiferromagnetic", "spin moment of Fe": 3.49}, "volume_above_measured_percent": -0.8, "notes_on_the_results": {"notes": ["The order that is lowest in the list has no final run to set against this one, so the pattern of the opposed spins is in doubt."]}}, {"method": "OFR2", "program": "VASP 6.6.1", "values": {"magnetic order": "antiferromagnetic", "spin moment of Fe": 3.4}, "volume_above_measured_percent": 0.0}, {"method": "revTPSS", "program": "VASP 6.6.1", "values": {"magnetic order": "antiferromagnetic", "spin moment of Fe": 3.38}, "volume_above_measured_percent": -0.6}, {"method": "r²SCAN", "program": "our DFT code", "notes": ["In our tests r²SCAN made most magnetic metals' net moments too large, a few by over half. A weak moment can be several times too large, and even a large one may not be real."], "values": {"magnetic order": "antiferromagnetic", "spin moment of Fe": 3.61}, "volume_above_measured_percent": 1.6, "vCPU_hours": 1.2, "longest_run": "Our DFT code, r²SCAN single point (16 atoms, 864 k-points, spin-polarised): 81 s on 16 vCPUs (Intel Xeon)"}, {"method": "r²SCAN", "program": "VASP 6.6.1", "notes": ["In our tests r²SCAN made most magnetic metals' net moments too large, a few by over half. A weak moment can be several times too large, and even a large one may not be real."], "values": {"magnetic order": "antiferromagnetic", "spin moment of Fe": 3.62}, "volume_above_measured_percent": 1.6}, {"method": "r²SCAN", "program": "ABINIT 10.8.3", "notes": ["In our tests r²SCAN made most magnetic metals' net moments too large, a few by over half. A weak moment can be several times too large, and even a large one may not be real."], "values": {"magnetic order": "antiferromagnetic", "spin moment of Fe": 3.62}, "volume_above_measured_percent": 2.2}, {"method": "r²SCAN+D3", "program": "our DFT code", "notes": ["In our tests, without D3, r²SCAN made most magnetic metals' net moments too large, a few by over half. A weak moment can be several times too large, and even a large one may not be real."], "caution": "Some of these results are doubtful; see the notes after them.", "values": {"magnetic order": "antiferromagnetic", "spin moment of Fe": 3.59}, "volume_above_measured_percent": 0.2, "vCPU_hours": 2.3, "longest_run": "Our DFT code, r²SCAN+D3 single point (16 atoms, 864 k-points, spin-polarised): 3.6 min on 16 vCPUs (Intel Xeon)"}, {"method": "r²SCAN+D4", "program": "our DFT code", "notes": ["In our tests, without D4, r²SCAN made most magnetic metals' net moments too large, a few by over half. A weak moment can be several times too large, and even a large one may not be real."], "caution": "Some of these results are doubtful; see the notes after them.", "values": {"magnetic order": "antiferromagnetic", "spin moment of Fe": 3.6}, "volume_above_measured_percent": 0.8, "vCPU_hours": 1.8, "longest_run": "Our DFT code, r²SCAN+D4 single point (16 atoms, 864 k-points, spin-polarised): 3.0 min on 16 vCPUs (Intel Xeon)"}, {"method": "r²SCAN+rVV10", "program": "our DFT code", "notes": ["In our tests, without rVV10, r²SCAN made most magnetic metals' net moments too large, a few by over half. A weak moment can be several times too large, and even a large one may not be real."], "caution": "Some of these results are doubtful; see the notes after them.", "values": {"magnetic order": "antiferromagnetic", "spin moment of Fe": 3.6}, "volume_above_measured_percent": 0.5, "vCPU_hours": 1.9, "longest_run": "Our DFT code, r²SCAN+rVV10 relaxation (16 atoms, 864 k-points, spin-polarised, 4 steps): 1.8 min on 16 vCPUs (AMD EPYC)"}, {"method": "r²SCAN-L", "program": "VASP 6.6.1", "qualified_as": {"magnetic order": "its energy against the other sort of order wasn't established"}, "values": {"magnetic order": "antiferromagnetic", "spin moment of Fe": 3.44}, "volume_above_measured_percent": 3.7}], "hybrid functionals": [{"method": "B3LYP", "program": "our DFT code", "qualified_as": {"magnetic order": "its energy against the other sort of order wasn't established"}, "values": {"magnetic order": "ferromagnetic", "spin moment of Fe": 3.73}, "volume_above_measured_percent": 7.2, "vCPU_hours": 12, "longest_run": "Our DFT code, B3LYP relaxation (8 atoms, 216 k-points, spin-polarised, 6 steps): 20 min on 16 vCPUs (Intel Xeon)"}, {"method": "HSE06", "program": "our DFT code", "qualified_as": {"magnetic order": "its energy against the other sort of order wasn't established"}, "values": {"magnetic order": "ferromagnetic", "spin moment of Fe": 3.86}, "volume_above_measured_percent": 2.2, "vCPU_hours": 6.2, "longest_run": "Our DFT code, HSE06 relaxation (8 atoms, 216 k-points, spin-polarised, 4 steps): 7.1 min on 16 vCPUs (AMD EPYC)"}, {"method": "HSE06+D3", "program": "our DFT code", "qualified_as": {"magnetic order": "its energy against the other sort of order wasn't established"}, "values": {"magnetic order": "ferromagnetic", "spin moment of Fe": 3.83}, "volume_above_measured_percent": -1.6, "vCPU_hours": 5.9, "longest_run": "Our DFT code, HSE06+D3 relaxation (8 atoms, 216 k-points, spin-polarised, 5 steps): 5.8 min on 16 vCPUs (AMD EPYC)"}, {"method": "HSEsol", "program": "our DFT code", "qualified_as": {"magnetic order": "its energy against the other sort of order wasn't established"}, "values": {"magnetic order": "ferromagnetic", "spin moment of Fe": 3.83}, "volume_above_measured_percent": -0.3, "vCPU_hours": 9.7, "longest_run": "Our DFT code, HSEsol relaxation (8 atoms, 216 k-points, spin-polarised, 5 steps): 17 min on 16 vCPUs (Intel Xeon)"}, {"method": "PBE0", "program": "our DFT code", "qualified_as": {"magnetic order": "its energy against the other sort of order wasn't established"}, "values": {"magnetic order": "ferromagnetic", "spin moment of Fe": 3.87}, "volume_above_measured_percent": 2.3, "vCPU_hours": 9.1, "longest_run": "Our DFT code, PBE0 relaxation (4 atoms, 432 k-points, spin-polarised, 4 steps): 8.6 min on 16 vCPUs (Intel Xeon)"}, {"method": "r²SCAN0", "program": "our DFT code", "qualified_as": {"magnetic order": "its energy against the other sort of order wasn't established"}, "values": {"magnetic order": "ferromagnetic", "spin moment of Fe": 3.97}, "volume_above_measured_percent": 1.2, "vCPU_hours": 11, "longest_run": "Our DFT code, r²SCAN0 relaxation (8 atoms, 216 k-points, spin-polarised, 4 steps): 16 min on 16 vCPUs (Intel Xeon)"}, {"method": "r²SCANh", "program": "our DFT code", "qualified_as": {"magnetic order": "its energy against the other sort of order wasn't established"}, "values": {"magnetic order": "ferromagnetic", "spin moment of Fe": 3.76}, "volume_above_measured_percent": 1.8, "vCPU_hours": 8.8, "longest_run": "Our DFT code, r²SCANh relaxation (8 atoms, 216 k-points, spin-polarised, 5 steps): 11 min on 16 vCPUs (Intel Xeon)"}]}, "without_a_value": [{"methods": ["AM05 in VASP", "vdW-DF2 in VASP", "rev-vdW-DF2 in VASP", "optB86b-vdW in VASP", "optB88-vdW in VASP", "vdW-DF3-opt2 in VASP", "rVV10 in VASP", "PBEsol in VASP", "PBE in VASP"], "why": "It gave no result. The electrons settled in another state when the bands were calculated."}, {"methods": ["PBE+U in our DFT code"], "why": "Our set-up doesn't run it: PBE+U's Hubbard U and elements' energies were fitted to oxides, and don't hold in an alloy."}, {"methods": ["SCAN in VASP"], "why": "Our set-up doesn't run it."}], "notes_on_the_results": {"notes_on_several_methods": [{"methods": ["r²SCAN in our DFT code", "r²SCAN+D3", "r²SCAN+D4", "r²SCAN+rVV10"], "note": "By our own fit to the orders' energies, the couplings compete. So a non-collinear order, which this search leaves out, may be lower."}]}}